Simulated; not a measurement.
{"formula": "Fe3Pt", "space_group": "Pm-3m", "property": "magnetic order and moments", "units": {"spin moment of Fe": "μB"}, "notes": ["A real order can be non-collinear, or repeat over a longer distance than any of the few arrangements that are calculated.", "An ordered moment that is measured by neutrons includes the orbital part, and in an antiferromagnet is lowered by zero-point fluctuations of the spins, while a calculated one is the spin within a sphere.", "An atom's calculated moment is the spin within a sphere whose radius is about 0.4 of its shortest bond. That isn't what is measured: in an ionic crystal it leaves out part of the ion's spin, a tenth in one test. So no difference from a measured moment is worked out.", "The measured volume is a single paper's, mostly at room temperature, and other papers' can differ from it by 1 or 2%.", "A ground state's magnetic order is among collinear orders.", "A ground state's spin moment of Fe is of the spin within an atomic sphere.", "A hybrid's magnetic order is among a few collinear orders from r²SCAN's search.", "The starting structure is a measured one from the Crystallography Open Database, with 4 atoms in the primitive cell.", "Each ground state has the lowest of a few collinear magnetic orders, which needn't be the real crystal's.", "A method without structure_from relaxed the crystal itself. Its time sums all of its runs on this crystal, with any search of magnetic orders. A method with structure_from starts from that ground state, whose runs its time leaves out, and so does one with relaxed_again_from, which then relaxes the crystal by its own method. Runs on elements and free atoms, which many crystals share, are mostly left out too. Machines differ, so like runs' times can differ severalfold. K-points are counted before symmetry."], "measured": [{"quantity": "magnetic order", "value": "ferromagnetic", "conditions": "by neutron diffraction, on a powder", "source": "Li et al., National Science Review, 2022"}, {"quantity": "ordered moment of Fe", "value": 2.7, "source": "quoted by Paudyal et al., arXiv:cond-mat/0312215, 2003"}], "calculated": {"the local density approximation": [{"method": "LDA", "program": "our DFT code", "values": {"magnetic order": "antiferromagnetic", "spin moment of Fe": 1.54}, "volume_above_measured_percent": -13.1, "vCPU_hours": 1.8, "longest_run": "Our DFT code, LDA relaxation (8 atoms, 432 k-points, spin-polarised, 6 steps): 88 s on 16 vCPUs (Intel Xeon)"}], "GGAs": [{"method": "AM05", "program": "VASP 6.6.1", "qualified_as": {"magnetic order": "undecided"}, "values": {"magnetic order": "antiferromagnetic", "spin moment of Fe": 2.13}, "volume_above_measured_percent": -8.4}, {"method": "BLYP", "program": "our DFT code", "values": {"magnetic order": "ferromagnetic", "spin moment of Fe": 2.78}, "volume_above_measured_percent": 5.6, "vCPU_hours": 0.43, "longest_run": "Our DFT code, BLYP relaxation (4 atoms, 4,000 k-points, spin-polarised, 5 steps): 46 s on 4 vCPUs (Intel Xeon)"}, {"method": "PBE", "program": "VASP 6.6.1", "values": {"magnetic order": "ferromagnetic", "spin moment of Fe": 2.76}, "volume_above_measured_percent": 0.6}, {"method": "PBE", "program": "our DFT code", "values": {"magnetic order": "ferromagnetic", "spin moment of Fe": 2.75}, "volume_above_measured_percent": 0.5, "vCPU_hours": 0.46, "longest_run": "Our DFT code, PBE relaxation (4 atoms, 4,394 k-points, spin-polarised, 5 steps): 64 s on 4 vCPUs (Intel Xeon)"}, {"method": "PBEsol", "program": "our DFT code", "qualified_as": {"magnetic order": "undecided"}, "values": {"magnetic order": "antiferromagnetic", "spin moment of Fe": 2.16}, "volume_above_measured_percent": -7.8, "vCPU_hours": 0.66, "longest_run": "Our DFT code, PBEsol relaxation (8 atoms, 384 k-points, spin-polarised, 6 steps): 70 s on 4 vCPUs (Intel Xeon)"}, {"method": "PBEsol", "program": "VASP 6.6.1", "values": {"magnetic order": "antiferromagnetic", "spin moment of Fe": 2.16}, "volume_above_measured_percent": -7.8}, {"method": "revPBE", "program": "our DFT code", "values": {"magnetic order": "ferromagnetic", "spin moment of Fe": 2.82}, "volume_above_measured_percent": 2.8, "vCPU_hours": 0.4, "longest_run": "Our DFT code, revPBE relaxation (8 atoms, 384 k-points, spin-polarised, 6 steps): 72 s on 4 vCPUs (Intel Xeon)"}, {"method": "RPBE", "program": "our DFT code", "values": {"magnetic order": "ferromagnetic", "spin moment of Fe": 2.84}, "volume_above_measured_percent": 3.7, "vCPU_hours": 0.4, "longest_run": "Our DFT code, RPBE relaxation (4 atoms, 686 k-points, spin-polarised, 7 steps): 41 s on 4 vCPUs (Intel Xeon)"}], "GGAs with dispersion forces": [{"method": "BEEF-vdW", "program": "VASP 6.6.1", "values": {"magnetic order": "ferromagnetic", "spin moment of Fe": 2.86}, "volume_above_measured_percent": 3.1}, {"method": "optB86b-vdW", "program": "VASP 6.6.1", "values": {"magnetic order": "ferromagnetic", "spin moment of Fe": 2.71}, "volume_above_measured_percent": -1.9}, {"method": "optB88-vdW", "program": "VASP 6.6.1", "values": {"magnetic order": "ferromagnetic", "spin moment of Fe": 2.72}, "volume_above_measured_percent": 0.1}, {"method": "PBE+D3", "program": "our DFT code", "values": {"magnetic order": "ferromagnetic", "spin moment of Fe": 2.67}, "volume_above_measured_percent": -2.6, "vCPU_hours": 0.59, "longest_run": "Our DFT code, PBE+D3 relaxation (8 atoms, 384 k-points, spin-polarised, 5 steps): 67 s on 4 vCPUs (Intel Xeon)"}, {"method": "rev-vdW-DF2", "program": "VASP 6.6.1", "values": {"magnetic order": "ferromagnetic", "spin moment of Fe": 2.7}, "volume_above_measured_percent": -1.6}, {"method": "revPBE+D3", "program": "our DFT code", "values": {"magnetic order": "ferromagnetic", "spin moment of Fe": 2.69}, "volume_above_measured_percent": -3.3, "vCPU_hours": 0.51, "longest_run": "Our DFT code, revPBE+D3 single point (8 atoms, 968 k-points, spin-polarised): 66 s on 4 vCPUs (Intel Xeon)"}, {"method": "rVV10", "program": "VASP 6.6.1", "values": {"magnetic order": "ferromagnetic", "spin moment of Fe": 2.71}, "volume_above_measured_percent": 2.1}, {"method": "vdW-DF-cx", "program": "VASP 6.6.1", "values": {"magnetic order": "ferromagnetic", "spin moment of Fe": 2.68}, "volume_above_measured_percent": -3.3}, {"method": "vdW-DF2", "program": "VASP 6.6.1", "values": {"magnetic order": "ferromagnetic", "spin moment of Fe": 2.78}, "volume_above_measured_percent": 8.6}, {"method": "vdW-DF3-opt2", "program": "VASP 6.6.1", "values": {"magnetic order": "ferromagnetic", "spin moment of Fe": 2.69}, "volume_above_measured_percent": -2.0}], "meta-GGAs": [{"method": "LAK", "program": "VASP 6.6.1", "values": {"magnetic order": "ferromagnetic", "spin moment of Fe": 3.25}, "volume_above_measured_percent": 6.8}, {"method": "MS2", "program": "VASP 6.6.1", "notes": ["In our tests on magnetic metals, MS2's runs in VASP on one structure settled in states up to 0.17 eV per atom apart."], "values": {"magnetic order": "ferrimagnetic", "spin moment of Fe": 2.72}, "volume_above_measured_percent": -3.4, "notes_on_the_results": {"notes": ["Its relaxed structure has space group P4/mmm."]}}, {"method": "OFR2", "program": "VASP 6.6.1", "values": {"magnetic order": "ferromagnetic", "spin moment of Fe": 2.81}, "volume_above_measured_percent": -2.5}, {"method": "revTPSS", "program": "VASP 6.6.1", "values": {"magnetic order": "ferromagnetic", "spin moment of Fe": 2.76}, "volume_above_measured_percent": -3.4}, {"method": "r²SCAN", "program": "our DFT code", "notes": ["In our tests r²SCAN made most magnetic metals' net moments too large, a few by over half. A weak moment can be several times too large, and even a large one may not be real."], "values": {"magnetic order": "ferromagnetic", "spin moment of Fe": 3.11}, "volume_above_measured_percent": 1.3, "vCPU_hours": 0.22, "longest_run": "Our DFT code, r²SCAN relaxation (8 atoms, 384 k-points, spin-polarised, 6 steps): 26 s on 4 vCPUs (Intel Xeon 6975P-C)"}, {"method": "r²SCAN", "program": "VASP 6.6.1", "notes": ["In our tests r²SCAN made most magnetic metals' net moments too large, a few by over half. A weak moment can be several times too large, and even a large one may not be real."], "values": {"magnetic order": "ferromagnetic", "spin moment of Fe": 3.13}, "volume_above_measured_percent": 1.2}, {"method": "r²SCAN", "program": "ABINIT 10.8.3", "notes": ["In our tests r²SCAN made most magnetic metals' net moments too large, a few by over half. A weak moment can be several times too large, and even a large one may not be real."], "values": {"magnetic order": "ferromagnetic", "spin moment of Fe": 3.13}, "volume_above_measured_percent": 1.5}, {"method": "r²SCAN+D3", "program": "our DFT code", "notes": ["In our tests, without D3, r²SCAN made most magnetic metals' net moments too large, a few by over half. A weak moment can be several times too large, and even a large one may not be real."], "values": {"magnetic order": "ferromagnetic", "spin moment of Fe": 3.09}, "volume_above_measured_percent": -0.1, "vCPU_hours": 0.63, "longest_run": "Our DFT code, r²SCAN+D3 single point (8 atoms, 968 k-points, spin-polarised): 74 s on 4 vCPUs (Intel Xeon)"}, {"method": "r²SCAN+D4", "program": "our DFT code", "notes": ["In our tests, without D4, r²SCAN made most magnetic metals' net moments too large, a few by over half. A weak moment can be several times too large, and even a large one may not be real."], "values": {"magnetic order": "ferromagnetic", "spin moment of Fe": 3.1}, "volume_above_measured_percent": 0.5, "vCPU_hours": 0.65, "longest_run": "Our DFT code, r²SCAN+D4 single point (8 atoms, 432 k-points, spin-polarised, light settings): 56 s on 4 vCPUs (Intel Xeon)"}, {"method": "r²SCAN+rVV10", "program": "our DFT code", "notes": ["In our tests, without rVV10, r²SCAN made most magnetic metals' net moments too large, a few by over half. A weak moment can be several times too large, and even a large one may not be real."], "values": {"magnetic order": "ferromagnetic", "spin moment of Fe": 3.1}, "volume_above_measured_percent": 0.1, "vCPU_hours": 0.68, "longest_run": "Our DFT code, r²SCAN+rVV10 single point with band energies (4 atoms, 4,394 k-points, bands at 146 k-points, spin-polarised): 63 s on 4 vCPUs (Intel Xeon)"}], "hybrid functionals": [{"method": "B3LYP", "program": "our DFT code", "notes": ["In a magnetic alloy or element, B3LYP has several states of the d orbitals, and one of lower symmetry may lie below this one. In our tests in HSE06 one did in four of eight such metals, by 0.04 to 0.21 eV per atom. Opposed spins can themselves lower the symmetry and reach such a state, so the difference between the two orders may be off by as much."], "values": {"magnetic order": "ferromagnetic", "spin moment of Fe": 3.25}, "volume_above_measured_percent": 7.1, "vCPU_hours": 19, "longest_run": "Our DFT code, B3LYP relaxation (8 atoms, 216 k-points, spin-polarised, 10 steps): 42 min on 16 vCPUs (Intel Xeon)"}, {"method": "HSE06", "program": "our DFT code", "notes": ["In a magnetic alloy or element, HSE06 has several states of the d orbitals, and one of lower symmetry may lie below this one. In our tests in HSE06 one did in four of eight such metals, by 0.04 to 0.21 eV per atom. Opposed spins can themselves lower the symmetry and reach such a state, so the difference between the two orders may be off by as much."], "values": {"magnetic order": "ferromagnetic", "spin moment of Fe": 3.35}, "volume_above_measured_percent": 4.0, "vCPU_hours": 8.5, "longest_run": "Our DFT code, HSE06 relaxation (8 atoms, 216 k-points, spin-polarised, 8 steps): 18 min on 16 vCPUs (Intel Xeon)"}, {"method": "HSE06+D3", "program": "our DFT code", "notes": ["In a magnetic alloy or element, HSE06+D3 has several states of the d orbitals, and one of lower symmetry may lie below this one. In our tests in HSE06 one did in four of eight such metals, by 0.04 to 0.21 eV per atom. Opposed spins can themselves lower the symmetry and reach such a state, so the difference between the two orders may be off by as much."], "values": {"magnetic order": "ferromagnetic", "spin moment of Fe": 3.31}, "volume_above_measured_percent": 0.3, "vCPU_hours": 9.3, "longest_run": "Our DFT code, HSE06+D3 relaxation (8 atoms, 216 k-points, spin-polarised, 7 steps): 20 min on 16 vCPUs (Intel Xeon)"}, {"method": "HSEsol", "program": "our DFT code", "notes": ["In a magnetic alloy or element, HSEsol has several states of the d orbitals, and one of lower symmetry may lie below this one. In our tests in HSE06 one did in four of eight such metals, by 0.04 to 0.21 eV per atom. Opposed spins can themselves lower the symmetry and reach such a state, so the difference between the two orders may be off by as much."], "values": {"magnetic order": "ferromagnetic", "spin moment of Fe": 3.31}, "volume_above_measured_percent": 0.8, "vCPU_hours": 7.9, "longest_run": "Our DFT code, HSEsol relaxation (8 atoms, 216 k-points, spin-polarised, 6 steps): 15 min on 16 vCPUs (Intel Xeon)"}, {"method": "PBE0", "program": "our DFT code", "notes": ["In a magnetic alloy or element, PBE0 has several states of the d orbitals, and one of lower symmetry may lie below this one. In our tests in HSE06 one did in four of eight such metals, by 0.04 to 0.21 eV per atom. Opposed spins can themselves lower the symmetry and reach such a state, so the difference between the two orders may be off by as much."], "values": {"magnetic order": "ferromagnetic", "spin moment of Fe": 3.34}, "volume_above_measured_percent": 3.8, "vCPU_hours": 18, "longest_run": "Our DFT code, PBE0 single point (8 atoms, 216 k-points, spin-polarised): 20 min on 16 vCPUs (Intel Xeon)"}, {"method": "r²SCAN0", "program": "our DFT code", "qualified_as": {"magnetic order": "undecided"}, "notes": ["In a magnetic alloy or element, r²SCAN0 has several states of the d orbitals, and one of lower symmetry may lie below this one. In our tests in HSE06 one did in four of eight such metals, by 0.04 to 0.21 eV per atom. Opposed spins can themselves lower the symmetry and reach such a state, so the difference between the two orders may be off by as much."], "values": {"magnetic order": "ferromagnetic", "spin moment of Fe": 3.41}, "volume_above_measured_percent": 3.2, "vCPU_hours": 15, "longest_run": "Our DFT code, r²SCAN0 relaxation (8 atoms, 216 k-points, spin-polarised, 5 steps): 14 min on 16 vCPUs (AMD EPYC)"}, {"method": "r²SCANh", "program": "our DFT code", "qualified_as": {"magnetic order": "its energy against the other sort of order wasn't established"}, "values": {"magnetic order": "ferromagnetic", "spin moment of Fe": 3.27}, "volume_above_measured_percent": 2.3, "vCPU_hours": 7.1, "longest_run": "Our DFT code, r²SCANh relaxation (8 atoms, 216 k-points, spin-polarised, 5 steps): 12 min on 16 vCPUs (Intel Xeon)"}]}, "without_a_value": [{"methods": ["SCAN in VASP"], "why": "Our set-up doesn't run it."}, {"methods": ["PBE+U in our DFT code"], "why": "Our set-up doesn't run it: PBE+U's Hubbard U and elements' energies were fitted to oxides, and don't hold in an alloy."}, {"methods": ["r²SCAN-L in VASP"], "why": "It gave no result. The electrons did not reach self-consistency."}]}